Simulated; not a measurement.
{"formula": "WOCl4", "space_group": "I4", "property": "cell", "units": {"volume": "Å³ per atom", "a": "Å", "c": "Å"}, "notes": ["The measured volume is a single paper's, mostly at room temperature, and other papers' can differ from it by 1 or 2%.", "A calculated cell leaves out zero-point and thermal expansion, unless its method names them.", "The starting structure is a measured one from the Crystallography Open Database, with 6 atoms in the primitive cell.", "The ground states with a U are in PBE+U (U = 6.2 eV on W).", "A method without structure_from relaxed the crystal itself. Its time sums all of its runs on this crystal, with any search of magnetic orders. A method with structure_from starts from that ground state, whose runs its time leaves out, and so does one with relaxed_again_from, which then relaxes the crystal by its own method. Runs on elements and free atoms, which many crystals share, are mostly left out too. Machines differ, so like runs' times can differ severalfold. K-points are counted before symmetry."], "caution": "Some of these results are doubtful; see the notes after them.", "measured": [{"quantity": "volume", "value": 23.94, "conditions": "at an unlisted temperature", "source": "Hess and Hartung, Zeitschrift für anorganische und allgemeine Chemie 344, 157, 1966; COD 1537407"}, {"quantity": "a", "value": 8.48, "conditions": "at an unlisted temperature", "source": "Hess and Hartung, Zeitschrift für anorganische und allgemeine Chemie 344, 157, 1966; COD 1537407"}, {"quantity": "c", "value": 3.995, "conditions": "at an unlisted temperature", "source": "Hess and Hartung, Zeitschrift für anorganische und allgemeine Chemie 344, 157, 1966; COD 1537407"}], "calculated": {"learned potentials": [{"method": "PET-MAD (a learned potential that was trained on r²SCAN), at its own relaxed structure and not DFT's", "program": "UPET 0.3.1; MACE 0.3.16; ASE 3.30", "calculation": "a look by learned potentials", "notes": ["If its parts are held together only weakly, the volume can be far off, since the energy then changes little with the gaps between them and no potential has dispersion."], "values": {"volume": 25.33}, "minus_measured": {"volume": 1.39}, "vCPU_hours": 0.5, "longest_run": "The learned potentials MACE-MPA-0, PET-MAD, PET-OMat and PET-OMATPES, relaxation in each (12 atoms): 78 s on 4 vCPUs (AMD EPYC)", "time_is_shared_with": ["PET-OMATPES"]}, {"method": "PET-OMATPES (a learned potential that was trained on r²SCAN), at its own relaxed structure and not DFT's", "program": "UPET 0.3.1; MACE 0.3.16; ASE 3.30", "calculation": "a look by learned potentials", "notes": ["If its parts are held together only weakly, the volume can be far off, since the energy then changes little with the gaps between them and no potential has dispersion."], "values": {"volume": 25.55}, "minus_measured": {"volume": 1.61}, "vCPU_hours": 0.5, "longest_run": "The learned potentials MACE-MPA-0, PET-MAD, PET-OMat and PET-OMATPES, relaxation in each (12 atoms): 78 s on 4 vCPUs (AMD EPYC)", "time_is_shared_with": ["PET-MAD"]}], "the local density approximation": [{"method": "LDA", "program": "our DFT code", "values": {"volume": 21.17, "a": 8.16, "c": 3.815}, "minus_measured": {"volume": -2.77, "a": -0.32, "c": -0.18}, "volume_above_measured_percent": -11.6, "vCPU_hours": 0.037, "longest_run": "Our DFT code, LDA relaxation (6 atoms, 81 k-points, 12 steps): 13 s on 4 vCPUs (AMD EPYC)"}], "GGAs": [{"method": "BLYP", "program": "our DFT code", "caution": "Some of these results are doubtful; see the notes after them.", "values": {"volume": 73.31}, "minus_measured": {"volume": 49.37}, "volume_above_measured_percent": 206.2, "vCPU_hours": 0.3, "longest_run": "Our DFT code, BLYP relaxation, unconverged (6 atoms, 135 k-points, 30 steps): 2.1 min on 4 vCPUs (AMD EPYC)", "notes_on_the_results": {"notes": ["Its relaxed structure has space group I4mm."]}}, {"method": "PBE", "program": "VASP 6.6.1", "caution": "Some of these results are doubtful; see the notes after them.", "values": {"volume": 30.93, "a": 9.647, "c": 3.988}, "minus_measured": {"volume": 6.99, "a": 1.167, "c": -0.007}, "volume_above_measured_percent": 29.2}, {"method": "PBE", "program": "our DFT code", "caution": "Some of these results are doubtful; see the notes after them.", "values": {"volume": 30.96, "a": 9.645, "c": 3.994}, "minus_measured": {"volume": 7.02, "a": 1.165, "c": -0.001}, "volume_above_measured_percent": 29.3, "vCPU_hours": 0.053, "longest_run": "Our DFT code, PBE relaxation (6 atoms, 81 k-points, 22 steps): 26 s on 4 vCPUs (AMD EPYC)"}, {"method": "PBEsol", "program": "our DFT code", "values": {"volume": 25.19, "a": 8.822, "c": 3.883}, "minus_measured": {"volume": 1.25, "a": 0.342, "c": -0.112}, "volume_above_measured_percent": 5.2, "vCPU_hours": 0.039, "longest_run": "Our DFT code, PBEsol relaxation (6 atoms, 81 k-points, 10 steps): 11 s on 4 vCPUs (AMD EPYC)"}, {"method": "PBEsol", "program": "VASP 6.6.1", "values": {"volume": 25.18, "a": 8.824, "c": 3.881}, "minus_measured": {"volume": 1.24, "a": 0.344, "c": -0.114}, "volume_above_measured_percent": 5.2}, {"method": "revPBE", "program": "our DFT code", "caution": "Some of these results are doubtful; see the notes after them.", "values": {"volume": 51.57}, "minus_measured": {"volume": 27.63}, "volume_above_measured_percent": 115.4, "vCPU_hours": 0.25, "longest_run": "Our DFT code, revPBE relaxation (6 atoms, 160 k-points, 27 steps): 2.5 min on 4 vCPUs (AMD EPYC)", "notes_on_the_results": {"notes": ["Its relaxed structure has space group I4mm."]}}, {"method": "RPBE", "program": "our DFT code", "caution": "Some of these results are doubtful; see the notes after them.", "values": {"volume": 42.12, "a": 9.506, "c": 5.594}, "minus_measured": {"volume": 18.18, "a": 1.026, "c": 1.599}, "volume_above_measured_percent": 75.9, "vCPU_hours": 0.09, "longest_run": "Our DFT code, RPBE relaxation, unconverged (6 atoms, 81 k-points, 30 steps): 43 s on 4 vCPUs (AMD EPYC)", "notes_on_the_results": {"notes": ["Its relaxation moved far from the starting structure, so its bonding may differ from the real crystal's."]}}], "GGAs with dispersion forces": [{"method": "BEEF-vdW", "program": "VASP 6.6.1", "values": {"volume": 27.2, "a": 8.969, "c": 4.058}, "minus_measured": {"volume": 3.26, "a": 0.489, "c": 0.063}, "volume_above_measured_percent": 13.6}, {"method": "optB86b-vdW", "program": "VASP 6.6.1", "values": {"volume": 23.25, "a": 8.462, "c": 3.896}, "minus_measured": {"volume": -0.69, "a": -0.018, "c": -0.099}, "volume_above_measured_percent": -2.9}, {"method": "optB88-vdW", "program": "VASP 6.6.1", "values": {"volume": 23.3, "a": 8.462, "c": 3.905}, "minus_measured": {"volume": -0.64, "a": -0.018, "c": -0.09}, "volume_above_measured_percent": -2.7}, {"method": "PBE+D3", "program": "our DFT code", "caution": "Some of these results are doubtful; see the notes after them.", "values": {"volume": 23.74, "a": 8.517, "c": 3.927}, "minus_measured": {"volume": -0.2, "a": 0.037, "c": -0.068}, "volume_above_measured_percent": -0.8, "vCPU_hours": 0.042, "longest_run": "Our DFT code, PBE+D3 relaxation (6 atoms, 81 k-points, 8 steps): 16 s on 4 vCPUs (AMD EPYC)"}, {"method": "rev-vdW-DF2", "program": "VASP 6.6.1", "values": {"volume": 23.39, "a": 8.487, "c": 3.896}, "minus_measured": {"volume": -0.55, "a": 0.007, "c": -0.099}, "volume_above_measured_percent": -2.3}, {"method": "revPBE+D3", "program": "our DFT code", "caution": "Some of these results are doubtful; see the notes after them.", "values": {"volume": 23.18, "a": 8.398, "c": 3.944}, "minus_measured": {"volume": -0.76, "a": -0.082, "c": -0.051}, "volume_above_measured_percent": -3.2, "vCPU_hours": 0.052, "longest_run": "Our DFT code, revPBE+D3 relaxation (6 atoms, 81 k-points, 10 steps): 24 s on 4 vCPUs (AMD EPYC)"}, {"method": "rVV10", "program": "VASP 6.6.1", "values": {"volume": 23.09, "a": 8.393, "c": 3.933}, "minus_measured": {"volume": -0.85, "a": -0.087, "c": -0.062}, "volume_above_measured_percent": -3.5}, {"method": "vdW-DF-cx", "program": "VASP 6.6.1", "values": {"volume": 24.08, "a": 8.62, "c": 3.89}, "minus_measured": {"volume": 0.14, "a": 0.14, "c": -0.105}, "volume_above_measured_percent": 0.6}, {"method": "vdW-DF2", "program": "VASP 6.6.1", "values": {"volume": 25.15, "a": 8.679, "c": 4.006}, "minus_measured": {"volume": 1.21, "a": 0.199, "c": 0.011}, "volume_above_measured_percent": 5.0}, {"method": "vdW-DF3-opt2", "program": "VASP 6.6.1", "values": {"volume": 22.82, "a": 8.397, "c": 3.883}, "minus_measured": {"volume": -1.12, "a": -0.083, "c": -0.112}, "volume_above_measured_percent": -4.7}], "meta-GGAs": [{"method": "LAK", "program": "VASP 6.6.1", "values": {"volume": 23.81, "a": 8.457, "c": 3.995}, "minus_measured": {"volume": -0.13, "a": -0.023, "c": 0.0}, "volume_above_measured_percent": -0.5}, {"method": "MS2", "program": "VASP 6.6.1", "values": {"volume": 26.6, "a": 9.023, "c": 3.92}, "minus_measured": {"volume": 2.66, "a": 0.543, "c": -0.075}, "volume_above_measured_percent": 11.1}, {"method": "revTPSS", "program": "VASP 6.6.1", "caution": "Some of these results are doubtful; see the notes after them.", "values": {"volume": 36.45, "a": 10.53, "c": 3.945}, "minus_measured": {"volume": 12.51, "a": 2.05, "c": -0.05}, "volume_above_measured_percent": 52.3, "notes_on_the_results": {"notes": ["Its relaxation moved far from the starting structure, so its bonding may differ from the real crystal's."]}}, {"method": "r²SCAN", "program": "our DFT code", "values": {"volume": 25.24, "a": 8.777, "c": 3.931}, "minus_measured": {"volume": 1.3, "a": 0.297, "c": -0.064}, "volume_above_measured_percent": 5.4, "vCPU_hours": 0.091, "longest_run": "Our DFT code, r²SCAN relaxation (6 atoms, 81 k-points, 10 steps): 38 s on 4 vCPUs (Intel Xeon)"}, {"method": "r²SCAN", "program": "VASP 6.6.1", "values": {"volume": 25.18, "a": 8.777, "c": 3.922}, "minus_measured": {"volume": 1.24, "a": 0.297, "c": -0.073}, "volume_above_measured_percent": 5.2}, {"method": "r²SCAN", "program": "ABINIT 10.8.3", "values": {"volume": 25.55, "a": 8.829, "c": 3.932}, "minus_measured": {"volume": 1.61, "a": 0.349, "c": -0.063}, "volume_above_measured_percent": 6.7}, {"method": "r²SCAN+D3", "program": "our DFT code", "caution": "Some of these results are doubtful; see the notes after them.", "values": {"volume": 23.49, "a": 8.488, "c": 3.913}, "minus_measured": {"volume": -0.45, "a": 0.008, "c": -0.082}, "volume_above_measured_percent": -1.9, "vCPU_hours": 0.083, "longest_run": "Our DFT code, r²SCAN+D3 relaxation (6 atoms, 81 k-points, 11 steps): 22 s on 4 vCPUs (AMD EPYC)"}, {"method": "r²SCAN+D4", "program": "our DFT code", "values": {"volume": 23.81, "a": 8.541, "c": 3.916}, "minus_measured": {"volume": -0.13, "a": 0.061, "c": -0.079}, "volume_above_measured_percent": -0.5, "vCPU_hours": 0.077, "longest_run": "Our DFT code, r²SCAN+D4 relaxation (6 atoms, 81 k-points, 10 steps): 22 s on 4 vCPUs (AMD EPYC)"}, {"method": "r²SCAN+rVV10", "program": "our DFT code", "values": {"volume": 23.09, "a": 8.429, "c": 3.901}, "minus_measured": {"volume": -0.85, "a": -0.051, "c": -0.094}, "volume_above_measured_percent": -3.5, "vCPU_hours": 0.077, "longest_run": "Our DFT code, r²SCAN+rVV10 single point with band energies (6 atoms, 81 k-points, bands at 80 k-points): 15 s on 4 vCPUs (AMD EPYC)"}, {"method": "SCAN", "program": "VASP 6.6.1", "values": {"volume": 24.88, "a": 8.706, "c": 3.939}, "minus_measured": {"volume": 0.94, "a": 0.226, "c": -0.056}, "volume_above_measured_percent": 3.9}], "functionals with a Hubbard U": [{"method": "PBE+U", "program": "our DFT code", "caution": "Some of these results are doubtful; see the notes after them.", "values": {"volume": 31.28, "a": 9.72, "c": 3.973}, "minus_measured": {"volume": 7.34, "a": 1.24, "c": -0.022}, "volume_above_measured_percent": 30.7, "vCPU_hours": 0.092, "longest_run": "Our DFT code, PBE+U relaxation (6 atoms, 81 k-points, 24 steps): 35 s on 4 vCPUs (AMD EPYC)"}], "hybrid functionals": [{"method": "B3LYP", "program": "our DFT code", "caution": "Some of these results are doubtful; see the notes after them.", "values": {"volume": 47.15, "a": 11.794, "c": 4.068}, "minus_measured": {"volume": 23.21, "a": 3.314, "c": 0.073}, "volume_above_measured_percent": 97.0, "vCPU_hours": 4.8, "longest_run": "Our DFT code, B3LYP relaxation (6 atoms, 45 k-points, 41 steps): 16 min on 16 vCPUs (AMD EPYC)", "notes_on_the_results": {"notes": ["Its relaxation moved far from the starting structure, so its bonding may differ from the real crystal's."]}}, {"method": "HSE06", "program": "our DFT code", "caution": "Some of these results are doubtful; see the notes after them.", "values": {"volume": 29.85, "a": 9.478, "c": 3.988}, "minus_measured": {"volume": 5.91, "a": 0.998, "c": -0.007}, "volume_above_measured_percent": 24.7, "vCPU_hours": 0.96, "longest_run": "Our DFT code, HSE06 relaxation (6 atoms, 45 k-points, 9 steps): 2.1 min on 16 vCPUs (AMD EPYC)"}, {"method": "HSE06", "program": "VASP 6.6.1", "caution": "Some of these results are doubtful; see the notes after them.", "values": {"volume": 30.46, "a": 9.574, "c": 3.988}, "minus_measured": {"volume": 6.52, "a": 1.094, "c": -0.007}, "volume_above_measured_percent": 27.2}, {"method": "HSE06+D3", "program": "our DFT code", "caution": "Some of these results are doubtful; see the notes after them.", "values": {"volume": 23.11, "a": 8.411, "c": 3.92}, "minus_measured": {"volume": -0.83, "a": -0.069, "c": -0.075}, "volume_above_measured_percent": -3.5, "vCPU_hours": 0.59, "longest_run": "Our DFT code, r²SCAN+rVV10 relaxation (6 atoms, 81 k-points, 11 steps): 81 s on 4 vCPUs (AMD EPYC)"}, {"method": "HSEsol", "program": "our DFT code", "values": {"volume": 25.92, "a": 8.928, "c": 3.902}, "minus_measured": {"volume": 1.98, "a": 0.448, "c": -0.093}, "volume_above_measured_percent": 8.3, "vCPU_hours": 0.78, "longest_run": "Our DFT code, HSEsol relaxation (6 atoms, 45 k-points, 8 steps): 2.1 min on 16 vCPUs (Intel Xeon)"}, {"method": "PBE0", "program": "our DFT code", "caution": "Some of these results are doubtful; see the notes after them.", "values": {"volume": 30.72, "a": 9.606, "c": 3.995}, "minus_measured": {"volume": 6.78, "a": 1.126, "c": 0.0}, "volume_above_measured_percent": 28.3, "vCPU_hours": 1.2, "longest_run": "Our DFT code, PBE0 relaxation (6 atoms, 45 k-points, 14 steps): 3.4 min on 16 vCPUs (AMD EPYC)"}, {"method": "r²SCAN0", "program": "our DFT code", "values": {"volume": 25.55, "a": 8.813, "c": 3.948}, "minus_measured": {"volume": 1.61, "a": 0.333, "c": -0.047}, "volume_above_measured_percent": 6.7, "vCPU_hours": 0.67, "longest_run": "Our DFT code, r²SCAN0 relaxation (6 atoms, 45 k-points, 8 steps): 1.8 min on 16 vCPUs (Intel Xeon)"}, {"method": "r²SCANh", "program": "our DFT code", "values": {"volume": 25.41, "a": 8.795, "c": 3.941}, "minus_measured": {"volume": 1.47, "a": 0.315, "c": -0.054}, "volume_above_measured_percent": 6.1, "vCPU_hours": 0.61, "longest_run": "Our DFT code, r²SCANh relaxation (6 atoms, 45 k-points, 7 steps): 98 s on 16 vCPUs (AMD EPYC)"}]}, "without_a_value": [{"methods": ["AM05 in VASP"], "why": "It gave no result. The electrons did not reach self-consistency."}, {"methods": ["r²SCAN-L in VASP"], "why": "Our set-up doesn't run it."}, {"methods": ["OFR2 in VASP"], "why": "Our set-up doesn't run it."}], "notes_on_the_results": {"notes_on_several_methods": [{"methods": ["BLYP", "PBE", "revPBE", "RPBE", "revTPSS", "PBE+U", "B3LYP", "HSE06", "PBE0"], "note": "Its layers, chains or molecules are all but unbound in this functional, so its volume probably depends on where the relaxation stopped."}, {"methods": ["PBE+D3", "revPBE+D3", "r²SCAN+D3", "HSE06+D3"], "note": "D3's coefficients change steeply with this crystal's size, which may have given it a false cell, energy, modulus or magnetic order."}]}}